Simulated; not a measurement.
{"formula": "Fe3Sn2", "space_group": "R-3m", "property": "magnetic order and moments", "units": {"net spin moment": "μB per formula unit"}, "notes": ["A real order can be non-collinear, or repeat over a longer distance than any of the few arrangements that are calculated.", "A measured moment includes the orbital part, which a calculation without spin–orbit coupling leaves out.", "A hybrid's magnetic order is among a few collinear orders from r²SCAN's search.", "A ground state's net spin moment is of the spins alone.", "A ground state's magnetic order is among collinear orders.", "Where a quantity has two measured values, the differences are from the first that is of the same thing as the calculation.", "The starting structure is a calculated one from the Materials Project, with 10 atoms in the primitive cell.", "Each ground state has the lowest of a few collinear magnetic orders, which needn't be the real crystal's.", "A method without structure_from relaxed the crystal itself. Its time sums all of its runs on this crystal, with any search of magnetic orders. A method with structure_from starts from that ground state, whose runs its time leaves out, and so does one with relaxed_again_from, which then relaxes the crystal by its own method. Runs on elements and free atoms, which many crystals share, are mostly left out too. Machines differ, so like runs' times can differ severalfold. K-points are counted before symmetry."], "measured": [{"quantity": "magnetic order", "value": "ferromagnetic", "conditions": "by magnetic force microscopy, on a single crystal", "source": "Xie et al., Advanced Science, 2024"}, {"quantity": "net moment", "value": 6.3, "conditions": "roughly, at 5 K, by magnetometry, on a single crystal", "source": "Wang et al., arXiv:1610.04970, 2016"}, {"quantity": "net moment", "value": 5.91, "conditions": "roughly, at 5 K", "source": "quoted by Li et al., arXiv:2002.09872, 2020"}], "calculated": {"the local density approximation": [{"method": "LDA", "program": "our DFT code", "values": {"magnetic order": "ferromagnetic", "net spin moment": 5.28}, "minus_measured": {"net spin moment": -1.02}, "vCPU_hours": 1.3, "longest_run": "Our DFT code, LDA single point, with its SCF unconverged (10 atoms, 196 k-points, spin-polarised, light settings): 1.7 min on 4 vCPUs (AMD EPYC)"}], "GGAs": [{"method": "AM05", "program": "VASP 6.6.1", "values": {"magnetic order": "ferromagnetic", "net spin moment": 5.93}, "minus_measured": {"net spin moment": -0.37}}, {"method": "BLYP", "program": "our DFT code", "values": {"magnetic order": "ferromagnetic", "net spin moment": 6.23}, "minus_measured": {"net spin moment": -0.07}, "vCPU_hours": 0.89, "longest_run": "Our DFT code, BLYP single point (10 atoms, 675 k-points, spin-polarised): 41 s on 4 vCPUs (Intel Xeon)"}, {"method": "PBE", "program": "our DFT code", "values": {"magnetic order": "ferromagnetic", "net spin moment": 6.15}, "minus_measured": {"net spin moment": -0.15}, "vCPU_hours": 1.5, "longest_run": "Our DFT code, PBE single point, with its SCF unconverged (10 atoms, 196 k-points, spin-polarised, light settings): 1.8 min on 4 vCPUs (AMD EPYC)"}, {"method": "PBEsol", "program": "our DFT code", "values": {"magnetic order": "ferromagnetic", "net spin moment": 5.97}, "minus_measured": {"net spin moment": -0.33}, "vCPU_hours": 1.9, "longest_run": "Our DFT code, PBEsol single point, with its SCF unconverged (10 atoms, 245 k-points, spin-polarised, light settings): 3.9 min on 4 vCPUs (Intel Xeon)"}, {"method": "revPBE", "program": "our DFT code", "values": {"magnetic order": "ferromagnetic", "net spin moment": 6.27}, "minus_measured": {"net spin moment": -0.03}, "vCPU_hours": 1.1, "longest_run": "Our DFT code, revPBE single point (10 atoms, 196 k-points, spin-polarised, light settings): 49 s on 4 vCPUs (Intel Xeon)"}, {"method": "RPBE", "program": "our DFT code", "values": {"magnetic order": "ferromagnetic", "net spin moment": 6.33}, "minus_measured": {"net spin moment": 0.03}, "vCPU_hours": 1.2, "longest_run": "Our DFT code, RPBE single point (10 atoms, 196 k-points, spin-polarised, light settings): 55 s on 4 vCPUs (Intel Xeon)"}], "GGAs with dispersion forces": [{"method": "BEEF-vdW", "program": "VASP 6.6.1", "values": {"magnetic order": "ferromagnetic", "net spin moment": 6.5}, "minus_measured": {"net spin moment": 0.2}}, {"method": "optB86b-vdW", "program": "VASP 6.6.1", "values": {"magnetic order": "ferromagnetic", "net spin moment": 6.09}, "minus_measured": {"net spin moment": -0.21}}, {"method": "optB88-vdW", "program": "VASP 6.6.1", "values": {"magnetic order": "ferromagnetic", "net spin moment": 6.11}, "minus_measured": {"net spin moment": -0.19}}, {"method": "PBE+D3", "program": "our DFT code", "values": {"magnetic order": "ferromagnetic", "net spin moment": 6.09}, "minus_measured": {"net spin moment": -0.21}, "vCPU_hours": 1.4, "longest_run": "Our DFT code, PBE+D3 single point, with its SCF unconverged (10 atoms, 245 k-points, spin-polarised, light settings): 4.2 min on 4 vCPUs (Intel Xeon)"}, {"method": "rev-vdW-DF2", "program": "VASP 6.6.1", "values": {"magnetic order": "ferromagnetic", "net spin moment": 6.08}, "minus_measured": {"net spin moment": -0.22}}, {"method": "revPBE+D3", "program": "our DFT code", "values": {"magnetic order": "ferromagnetic", "net spin moment": 6.13}, "minus_measured": {"net spin moment": -0.17}, "vCPU_hours": 2.0, "longest_run": "Our DFT code, revPBE+D3 single point with band energies (10 atoms, 784 k-points, bands at 165 k-points, spin-polarised): 1.9 min on 16 vCPUs (Intel Xeon)"}, {"method": "rVV10", "program": "VASP 6.6.1", "values": {"magnetic order": "ferromagnetic", "net spin moment": 6.08}, "minus_measured": {"net spin moment": -0.22}}, {"method": "vdW-DF-cx", "program": "VASP 6.6.1", "values": {"magnetic order": "ferromagnetic", "net spin moment": 6.06}, "minus_measured": {"net spin moment": -0.24}}, {"method": "vdW-DF2", "program": "VASP 6.6.1", "values": {"magnetic order": "ferromagnetic", "net spin moment": 6.3}, "minus_measured": {"net spin moment": 0.0}}, {"method": "vdW-DF3-opt2", "program": "VASP 6.6.1", "values": {"magnetic order": "ferromagnetic", "net spin moment": 6.06}, "minus_measured": {"net spin moment": -0.24}}], "meta-GGAs": [{"method": "LAK", "program": "VASP 6.6.1", "values": {"magnetic order": "ferromagnetic", "net spin moment": 8.13}, "minus_measured": {"net spin moment": 1.83}}, {"method": "r²SCAN", "program": "our DFT code", "notes": ["In our tests r²SCAN made most magnetic metals' net moments too large, a few by over half. A weak moment can be several times too large, and even a large one may not be real."], "values": {"magnetic order": "ferromagnetic", "net spin moment": 7.33}, "minus_measured": {"net spin moment": 1.03}, "vCPU_hours": 1.4, "longest_run": "Our DFT code, r²SCAN relaxation (10 atoms, 245 k-points, spin-polarised, 6 steps): 3.2 min on 4 vCPUs (Intel Xeon Platinum 8259CL)"}, {"method": "r²SCAN", "program": "VASP 6.6.1", "notes": ["In our tests r²SCAN made most magnetic metals' net moments too large, a few by over half. A weak moment can be several times too large, and even a large one may not be real."], "values": {"magnetic order": "ferromagnetic", "net spin moment": 7.43}, "minus_measured": {"net spin moment": 1.13}}, {"method": "r²SCAN+D3", "program": "our DFT code", "notes": ["In our tests, without D3, r²SCAN made most magnetic metals' net moments too large, a few by over half. A weak moment can be several times too large, and even a large one may not be real."], "values": {"magnetic order": "ferromagnetic", "net spin moment": 7.16}, "minus_measured": {"net spin moment": 0.86}, "vCPU_hours": 1.8, "longest_run": "Our DFT code, r²SCAN+D3 single point with band energies (10 atoms, 784 k-points, bands at 165 k-points, spin-polarised): 2.3 min on 16 vCPUs (Intel Xeon)"}, {"method": "r²SCAN+D4", "program": "our DFT code", "notes": ["In our tests, without D4, r²SCAN made most magnetic metals' net moments too large, a few by over half. A weak moment can be several times too large, and even a large one may not be real."], "values": {"magnetic order": "ferromagnetic", "net spin moment": 7.24}, "minus_measured": {"net spin moment": 0.94}, "vCPU_hours": 1.6, "longest_run": "Our DFT code, r²SCAN+D4 relaxation (20 atoms, 120 k-points, spin-polarised, 7 steps): 59 s on 16 vCPUs (Intel Xeon)"}, {"method": "r²SCAN+rVV10", "program": "our DFT code", "notes": ["In our tests, without rVV10, r²SCAN made most magnetic metals' net moments too large, a few by over half. A weak moment can be several times too large, and even a large one may not be real."], "values": {"magnetic order": "ferromagnetic", "net spin moment": 7.19}, "minus_measured": {"net spin moment": 0.89}, "vCPU_hours": 2.5, "longest_run": "Our DFT code, r²SCAN+rVV10 relaxation (10 atoms, 245 k-points, spin-polarised, 6 steps): 3.4 min on 16 vCPUs (Intel Xeon)"}], "hybrid functionals": [{"method": "B3LYP", "program": "our DFT code", "qualified_as": {"magnetic order": "undecided"}, "notes": ["In a magnetic alloy or element, B3LYP has several states of the d orbitals, and one of lower symmetry may lie below this one. In our tests in HSE06 one did in four of eight such metals, by 0.04 to 0.21 eV per atom. Opposed spins can themselves lower the symmetry and reach such a state, so the difference between the two orders may be off by as much."], "values": {"magnetic order": "ferromagnetic", "net spin moment": 8.3}, "minus_measured": {"net spin moment": 2.0}, "vCPU_hours": 66, "longest_run": "Our DFT code, B3LYP relaxation (20 atoms, 49 k-points, spin-polarised, 9 steps): 65 min on 32 vCPUs (Intel Xeon)"}, {"method": "HSE06", "program": "our DFT code", "qualified_as": {"magnetic order": "undecided"}, "notes": ["In a magnetic alloy or element, HSE06 has several states of the d orbitals, and one of lower symmetry may lie below this one. In our tests in HSE06 one did in four of eight such metals, by 0.04 to 0.21 eV per atom. Opposed spins can themselves lower the symmetry and reach such a state, so the difference between the two orders may be off by as much."], "values": {"magnetic order": "ferromagnetic", "net spin moment": 8.45}, "minus_measured": {"net spin moment": 2.15}, "vCPU_hours": 17, "longest_run": "Our DFT code, HSE06 relaxation (20 atoms, 49 k-points, spin-polarised, 6 steps): 17 min on 32 vCPUs (AMD EPYC)"}, {"method": "HSE06+D3", "program": "our DFT code", "qualified_as": {"magnetic order": "undecided"}, "notes": ["In a magnetic alloy or element, HSE06+D3 has several states of the d orbitals, and one of lower symmetry may lie below this one. In our tests in HSE06 one did in four of eight such metals, by 0.04 to 0.21 eV per atom. Opposed spins can themselves lower the symmetry and reach such a state, so the difference between the two orders may be off by as much."], "values": {"magnetic order": "ferromagnetic", "net spin moment": 8.25}, "minus_measured": {"net spin moment": 1.95}, "vCPU_hours": 26, "longest_run": "Our DFT code, HSE06+D3 relaxation (20 atoms, 49 k-points, spin-polarised, 6 steps): 19 min on 32 vCPUs (AMD EPYC)"}, {"method": "HSEsol", "program": "our DFT code", "qualified_as": {"magnetic order": "undecided"}, "notes": ["In a magnetic alloy or element, HSEsol has several states of the d orbitals, and one of lower symmetry may lie below this one. In our tests in HSE06 one did in four of eight such metals, by 0.04 to 0.21 eV per atom. Opposed spins can themselves lower the symmetry and reach such a state, so the difference between the two orders may be off by as much."], "values": {"magnetic order": "ferromagnetic", "net spin moment": 8.27}, "minus_measured": {"net spin moment": 1.97}, "vCPU_hours": 21, "longest_run": "Our DFT code, HSEsol relaxation (20 atoms, 49 k-points, spin-polarised, 5 steps): 19 min on 32 vCPUs (Intel Xeon)"}, {"method": "PBE0", "program": "our DFT code", "qualified_as": {"magnetic order": "undecided"}, "notes": ["In a magnetic alloy or element, PBE0 has several states of the d orbitals, and one of lower symmetry may lie below this one. In our tests in HSE06 one did in four of eight such metals, by 0.04 to 0.21 eV per atom. Opposed spins can themselves lower the symmetry and reach such a state, so the difference between the two orders may be off by as much."], "values": {"magnetic order": "ferromagnetic", "net spin moment": 8.36}, "minus_measured": {"net spin moment": 2.06}, "vCPU_hours": 43, "longest_run": "Our DFT code, PBE0 relaxation (20 atoms, 49 k-points, spin-polarised, 6 steps): 35 min on 32 vCPUs (Intel Xeon)"}, {"method": "r²SCAN0", "program": "our DFT code", "qualified_as": {"magnetic order": "undecided"}, "notes": ["In a magnetic alloy or element, r²SCAN0 has several states of the d orbitals, and one of lower symmetry may lie below this one. In our tests in HSE06 one did in four of eight such metals, by 0.04 to 0.21 eV per atom. Opposed spins can themselves lower the symmetry and reach such a state, so the difference between the two orders may be off by as much."], "values": {"magnetic order": "ferromagnetic", "net spin moment": 8.6}, "minus_measured": {"net spin moment": 2.3}, "vCPU_hours": 45, "longest_run": "Our DFT code, r²SCAN0 relaxation (20 atoms, 49 k-points, spin-polarised, 8 steps): 35 min on 32 vCPUs (Intel Xeon)"}, {"method": "r²SCANh", "program": "our DFT code", "qualified_as": {"magnetic order": "undecided"}, "notes": ["In a magnetic alloy or element, r²SCANh has several states of the d orbitals, and one of lower symmetry may lie below this one. In our tests in HSE06 one did in four of eight such metals, by 0.04 to 0.21 eV per atom. Opposed spins can themselves lower the symmetry and reach such a state, so the difference between the two orders may be off by as much."], "values": {"magnetic order": "ferromagnetic", "net spin moment": 8.18}, "minus_measured": {"net spin moment": 1.88}, "vCPU_hours": 31, "longest_run": "Our DFT code, r²SCANh relaxation (20 atoms, 49 k-points, spin-polarised, 8 steps): 30 min on 32 vCPUs (Intel Xeon)"}]}, "without_a_value": [{"methods": ["PBE+U in our DFT code"], "why": "Our set-up doesn't run it: PBE+U's Hubbard U and elements' energies were fitted to oxides, and don't hold in an alloy."}, {"methods": ["SCAN in VASP"], "why": "Our set-up doesn't run it."}, {"methods": ["revTPSS in VASP"], "why": "Our set-up doesn't run it."}, {"methods": ["MS2 in VASP"], "why": "It gave no result. The electrons settled in another state when the bands were calculated."}, {"methods": ["OFR2 in VASP"], "why": "It gave no result. The electrons did not reach self-consistency."}]}